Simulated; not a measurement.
{"formula": "Ca3ZrSi2O9", "space_group": "P2_1/c", "property": "cell", "units": {"volume": "Å³ per atom", "a": "Å", "b": "Å", "c": "Å", "β": "degrees"}, "notes": ["The measured volume is a single paper's, mostly at room temperature, and other papers' can differ from it by 1 or 2%.", "A calculated cell leaves out zero-point and thermal expansion, unless its method names them.", "The starting structure is a measured one from the Crystallography Open Database, with 60 atoms in the primitive cell.", "The measured cell has been carried to the calculated one's setting, which needn't be its paper's.", "A method without structure_from relaxed the crystal itself. Its time sums all of its runs on this crystal, with any search of magnetic orders. A method with structure_from starts from that ground state, whose runs its time leaves out, and so does one with relaxed_again_from, which then relaxes the crystal by its own method. Runs on elements and free atoms, which many crystals share, are mostly left out too. Machines differ, so like runs' times can differ severalfold. K-points are counted before symmetry."], "measured": [{"quantity": "volume", "value": 13.04, "conditions": "at an unlisted temperature", "source": "Journal of Solid State Chemistry, 1995; COD 9012205"}, {"quantity": "a", "value": 7.36, "conditions": "at an unlisted temperature", "source": "Journal of Solid State Chemistry, 1995; COD 9012205"}, {"quantity": "b", "value": 10.177, "conditions": "at an unlisted temperature", "source": "Journal of Solid State Chemistry, 1995; COD 9012205"}, {"quantity": "c", "value": 10.451, "conditions": "at an unlisted temperature", "source": "Journal of Solid State Chemistry, 1995; COD 9012205"}, {"quantity": "β", "value": 90.87, "conditions": "at an unlisted temperature", "source": "Journal of Solid State Chemistry, 1995; COD 9012205"}], "calculated": {"the local density approximation": [{"method": "LDA", "program": "dft", "values": {"volume": 12.49, "a": 7.273, "b": 10.05, "c": 10.254, "β": 91.01}, "minus_measured": {"volume": -0.55, "a": -0.087, "b": -0.127, "c": -0.197, "β": 0.14}, "volume_above_measured_percent": -4.3, "vCPU_hours": 0.59, "longest_run": "LDA single point with band energies (60 atoms, 16 k-points, bands at 60 k-points): 54 s on 16 vCPUs (AMD EPYC)"}], "GGAs": [{"method": "BLYP", "program": "dft", "values": {"volume": 13.73, "a": 7.467, "b": 10.43, "c": 10.576, "β": 91.06}, "minus_measured": {"volume": 0.69, "a": 0.107, "b": 0.253, "c": 0.125, "β": 0.19}, "volume_above_measured_percent": 5.2, "vCPU_hours": 0.74, "longest_run": "BLYP single point (60 atoms, 54 k-points): 53 s on 16 vCPUs (AMD EPYC)"}, {"method": "PBE", "program": "dft", "values": {"volume": 13.4, "a": 7.431, "b": 10.303, "c": 10.505, "β": 91.17}, "minus_measured": {"volume": 0.36, "a": 0.071, "b": 0.126, "c": 0.054, "β": 0.3}, "volume_above_measured_percent": 2.7, "vCPU_hours": 0.9, "longest_run": "PBE single point (60 atoms, 54 k-points): 54 s on 16 vCPUs (AMD EPYC)"}, {"method": "PBEsol", "program": "dft", "values": {"volume": 12.93, "a": 7.355, "b": 10.164, "c": 10.381, "β": 91.12}, "minus_measured": {"volume": -0.11, "a": -0.005, "b": -0.013, "c": -0.07, "β": 0.25}, "volume_above_measured_percent": -0.9, "vCPU_hours": 0.68, "longest_run": "PBEsol single point with band energies (60 atoms, 12 k-points, bands at 60 k-points): 49 s on 16 vCPUs (Intel Xeon)"}, {"method": "revPBE", "program": "dft", "values": {"volume": 13.75, "a": 7.492, "b": 10.392, "c": 10.598, "β": 91.28}, "minus_measured": {"volume": 0.71, "a": 0.132, "b": 0.215, "c": 0.147, "β": 0.41}, "volume_above_measured_percent": 5.4, "vCPU_hours": 0.88, "longest_run": "revPBE relaxation (60 atoms, 12 k-points, 8 steps): 70 s on 16 vCPUs (Intel Xeon)"}, {"method": "RPBE", "program": "dft", "values": {"volume": 13.86, "a": 7.511, "b": 10.423, "c": 10.628, "β": 91.31}, "minus_measured": {"volume": 0.82, "a": 0.151, "b": 0.246, "c": 0.177, "β": 0.44}, "volume_above_measured_percent": 6.3, "vCPU_hours": 0.55, "longest_run": "RPBE single point with band energies (60 atoms, 12 k-points, bands at 60 k-points): 42 s on 16 vCPUs (AMD EPYC)"}], "GGAs with dispersion forces": [{"method": "PBE+D3", "program": "dft", "values": {"volume": 13.07, "a": 7.377, "b": 10.202, "c": 10.423, "β": 91.09}, "minus_measured": {"volume": 0.03, "a": 0.017, "b": 0.025, "c": -0.028, "β": 0.22}, "volume_above_measured_percent": 0.2, "vCPU_hours": 0.86, "longest_run": "PBE+D3 relaxation (60 atoms, 12 k-points, 7 steps): 61 s on 16 vCPUs (Intel Xeon)"}, {"method": "revPBE+D3", "program": "dft", "values": {"volume": 13.09, "a": 7.383, "b": 10.193, "c": 10.435, "β": 91.12}, "minus_measured": {"volume": 0.05, "a": 0.023, "b": 0.016, "c": -0.016, "β": 0.25}, "volume_above_measured_percent": 0.3, "vCPU_hours": 1.2, "longest_run": "revPBE+D3 single point with band energies (60 atoms, 12 k-points, bands at 60 k-points): 3.1 min on 16 vCPUs (Intel Xeon)"}], "meta-GGAs": [{"method": "r²SCAN", "program": "dft", "values": {"volume": 13.04, "a": 7.374, "b": 10.181, "c": 10.425, "β": 91.09}, "minus_measured": {"volume": 0.0, "a": 0.014, "b": 0.004, "c": -0.026, "β": 0.22}, "volume_above_measured_percent": 0.0, "vCPU_hours": 0.74, "longest_run": "r²SCAN single point with band energies (60 atoms, 12 k-points, bands at 60 k-points): 47 s on 16 vCPUs (AMD EPYC)"}, {"method": "r²SCAN+D3", "program": "dft", "values": {"volume": 12.9, "a": 7.351, "b": 10.137, "c": 10.388, "β": 91.06}, "minus_measured": {"volume": -0.14, "a": -0.009, "b": -0.04, "c": -0.063, "β": 0.19}, "volume_above_measured_percent": -1.1, "vCPU_hours": 0.97, "longest_run": "r²SCAN+D3 single point with band energies (60 atoms, 12 k-points, bands at 60 k-points): 2.1 min on 16 vCPUs (Intel Xeon)"}, {"method": "r²SCAN+D4", "program": "dft", "values": {"volume": 12.94, "a": 7.358, "b": 10.152, "c": 10.398, "β": 91.07}, "minus_measured": {"volume": -0.1, "a": -0.002, "b": -0.025, "c": -0.053, "β": 0.2}, "volume_above_measured_percent": -0.8, "vCPU_hours": 0.76, "longest_run": "r²SCAN+D4 single point with band energies (60 atoms, 12 k-points, bands at 60 k-points): 71 s on 16 vCPUs (AMD EPYC)"}, {"method": "r²SCAN+rVV10", "program": "dft", "values": {"volume": 12.91, "a": 7.353, "b": 10.141, "c": 10.393, "β": 91.05}, "minus_measured": {"volume": -0.13, "a": -0.007, "b": -0.036, "c": -0.058, "β": 0.18}, "volume_above_measured_percent": -1.0, "vCPU_hours": 0.66, "longest_run": "r²SCAN+rVV10 single point with band energies (60 atoms, 12 k-points, bands at 60 k-points): 47 s on 16 vCPUs (AMD EPYC)"}], "hybrid functionals": [{"method": "B3LYP", "program": "dft", "values": {"volume": 13.37, "a": 7.409, "b": 10.316, "c": 10.495, "β": 91.06}, "minus_measured": {"volume": 0.33, "a": 0.049, "b": 0.139, "c": 0.044, "β": 0.19}, "volume_above_measured_percent": 2.5, "vCPU_hours": 2.5, "longest_run": "B3LYP single point with band energies (60 atoms, 12 k-points, bands at 3 k-points): 1.9 min on 32 vCPUs (AMD EPYC)"}, {"method": "HSE06", "program": "dft", "values": {"volume": 13.09, "a": 7.377, "b": 10.204, "c": 10.437, "β": 91.17}, "minus_measured": {"volume": 0.05, "a": 0.017, "b": 0.027, "c": -0.014, "β": 0.3}, "volume_above_measured_percent": 0.4, "vCPU_hours": 2.1, "longest_run": "HSE06 relaxation (60 atoms, 6 k-points, 6 steps): 3.5 min on 16 vCPUs (Intel Xeon)"}, {"method": "HSE06+D3", "program": "dft", "values": {"volume": 12.72, "a": 7.316, "b": 10.091, "c": 10.339, "β": 91.09}, "minus_measured": {"volume": -0.32, "a": -0.044, "b": -0.086, "c": -0.112, "β": 0.22}, "volume_above_measured_percent": -2.5, "vCPU_hours": 2.0, "longest_run": "HSE06+D3 relaxation (60 atoms, 6 k-points, 6 steps): 2.4 min on 16 vCPUs (Intel Xeon)"}, {"method": "HSEsol", "program": "dft", "values": {"volume": 12.76, "a": 7.323, "b": 10.111, "c": 10.346, "β": 91.11}, "minus_measured": {"volume": -0.28, "a": -0.037, "b": -0.066, "c": -0.105, "β": 0.24}, "volume_above_measured_percent": -2.2, "vCPU_hours": 10, "longest_run": "HSEsol relaxation (60 atoms, 6 k-points, 6 steps): 15 min on 16 vCPUs (AMD EPYC)"}, {"method": "PBE0", "program": "dft", "values": {"volume": 13.08, "a": 7.376, "b": 10.201, "c": 10.433, "β": 91.16}, "minus_measured": {"volume": 0.04, "a": 0.016, "b": 0.024, "c": -0.018, "β": 0.29}, "volume_above_measured_percent": 0.3, "vCPU_hours": 2.0, "longest_run": "PBE0 relaxation (60 atoms, 6 k-points, 6 steps): 2.2 min on 16 vCPUs (AMD EPYC)"}, {"method": "r²SCAN0", "program": "dft", "values": {"volume": 12.89, "a": 7.345, "b": 10.134, "c": 10.391, "β": 91.11}, "minus_measured": {"volume": -0.15, "a": -0.015, "b": -0.043, "c": -0.06, "β": 0.24}, "volume_above_measured_percent": -1.2, "vCPU_hours": 1.9, "longest_run": "r²SCAN0 relaxation (60 atoms, 6 k-points, 7 steps): 1.8 min on 16 vCPUs (AMD EPYC)"}, {"method": "r²SCANh", "program": "dft", "values": {"volume": 12.98, "a": 7.362, "b": 10.162, "c": 10.412, "β": 91.1}, "minus_measured": {"volume": -0.06, "a": 0.002, "b": -0.015, "c": -0.039, "β": 0.23}, "volume_above_measured_percent": -0.5, "vCPU_hours": 2.1, "longest_run": "r²SCAN single point (60 atoms, 54 k-points): 1.8 min on 16 vCPUs (Intel Xeon)"}]}}